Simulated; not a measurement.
{"formula": "Cr2O3", "space_group": "R-3c", "property": "magnetic order and moments", "units": {"spin moment of Cr": "μB"}, "notes": ["A real order can be non-collinear, or repeat over a longer distance than any of the few arrangements that are calculated.", "An ordered moment that is measured by neutrons includes the orbital part, and in an antiferromagnet is lowered by zero-point fluctuations of the spins, while a calculated one is the spin within a sphere.", "An atom's calculated moment is the spin within a sphere whose radius is about 0.4 of its shortest bond. That isn't what is measured: in an ionic crystal it leaves out part of the ion's spin, a tenth in one test. So no difference from a measured moment is worked out.", "A calculated order is given here only by its sort, so an antiferromagnetic one may have another pattern than the measured one.", "The measured volume is a single paper's, mostly at room temperature, and other papers' can differ from it by 1 or 2%.", "A ground state's magnetic order is among collinear orders.", "A ground state's spin moment of Cr is of the spin within an atomic sphere.", "A hybrid's magnetic order is among a few collinear orders from r²SCAN's search.", "The starting structure is a measured one from the Crystallography Open Database, with 10 atoms in the primitive cell.", "The ground states with a U are in r²SCAN+U (U = 1 eV on Cr) and PBE+U (U = 2.8 eV on Cr).", "Each ground state has the lowest of a few collinear magnetic orders, which needn't be the real crystal's.", "A method without structure_from relaxed the crystal itself. Its time sums all of its runs on this crystal, with any search of magnetic orders. A method with structure_from starts from that ground state, whose runs its time leaves out, and so does one with relaxed_again_from, which then relaxes the crystal by its own method. Runs on elements and free atoms, which many crystals share, are mostly left out too. Machines differ, so like runs' times can differ severalfold. K-points are counted before symmetry."], "measured": [{"quantity": "magnetic order", "value": "antiferromagnetic", "conditions": "with k = (0, 0, 0)", "source": "quoted by Pavizhakumari and Olsen, arXiv:2503.01283, 2025"}, {"quantity": "ordered moment of Cr", "value": 2.48, "conditions": "by spherical neutron polarimetry", "source": "Brown et al., Journal of Physics: Condensed Matter, 2002"}], "calculated": {"the local density approximation": [{"method": "LDA", "program": "our DFT code", "values": {"magnetic order": "antiferromagnetic", "spin moment of Cr": 1.88}, "volume_above_measured_percent": -8.1, "vCPU_hours": 2.1, "longest_run": "Our DFT code, LDA relaxation (10 atoms, 6×6×6 k-mesh, spin-polarised, 6 steps): 2.5 min on 4 vCPUs (Intel Xeon)"}], "GGAs": [{"method": "AM05", "program": "VASP 6.6.1", "values": {"magnetic order": "antiferromagnetic", "spin moment of Cr": 2.1}, "volume_above_measured_percent": -3.7}, {"method": "BLYP", "program": "our DFT code", "values": {"magnetic order": "antiferromagnetic", "spin moment of Cr": 2.27}, "volume_above_measured_percent": 4.2, "vCPU_hours": 0.42, "longest_run": "Our DFT code, BLYP single point (20 atoms, 64 k-points, spin-polarised, light settings): 42 s on 4 vCPUs (Intel Xeon)"}, {"method": "PBE", "program": "VASP 6.6.1", "values": {"magnetic order": "antiferromagnetic", "spin moment of Cr": 2.23}, "volume_above_measured_percent": 0.9}, {"method": "PBE", "program": "our DFT code", "values": {"magnetic order": "antiferromagnetic", "spin moment of Cr": 2.23}, "volume_above_measured_percent": 0.8, "vCPU_hours": 0.48, "longest_run": "Our DFT code, PBE relaxation (20 atoms, 48 k-points, spin-polarised, 7 steps): 48 s on 16 vCPUs (Intel Xeon)"}, {"method": "PBEsol", "program": "our DFT code", "values": {"magnetic order": "antiferromagnetic", "spin moment of Cr": 2.11}, "volume_above_measured_percent": -3.6, "vCPU_hours": 0.41, "longest_run": "Our DFT code, PBEsol relaxation (20 atoms, 60 k-points, spin-polarised, 7 steps): 39 s on 16 vCPUs (Intel Xeon)"}, {"method": "PBEsol", "program": "VASP 6.6.1", "values": {"magnetic order": "antiferromagnetic", "spin moment of Cr": 2.11}, "volume_above_measured_percent": -3.5}, {"method": "revPBE", "program": "our DFT code", "values": {"magnetic order": "antiferromagnetic", "spin moment of Cr": 2.28}, "volume_above_measured_percent": 3.1, "vCPU_hours": 0.29, "longest_run": "Our DFT code, revPBE single point (20 atoms, 32 k-points, spin-polarised, light settings): 33 s on 4 vCPUs (Intel Xeon)"}, {"method": "RPBE", "program": "our DFT code", "values": {"magnetic order": "antiferromagnetic", "spin moment of Cr": 2.3}, "volume_above_measured_percent": 3.9, "vCPU_hours": 0.36, "longest_run": "Our DFT code, RPBE single point with band energies (10 atoms, 432 k-points, bands at 12 k-points, spin-polarised): 1.7 min on 4 vCPUs (Intel Xeon)"}], "GGAs with dispersion forces": [{"method": "BEEF-vdW", "program": "VASP 6.6.1", "values": {"magnetic order": "antiferromagnetic", "spin moment of Cr": 2.33}, "volume_above_measured_percent": 3.1}, {"method": "optB86b-vdW", "program": "VASP 6.6.1", "values": {"magnetic order": "antiferromagnetic", "spin moment of Cr": 2.19}, "volume_above_measured_percent": -1.2}, {"method": "optB88-vdW", "program": "VASP 6.6.1", "values": {"magnetic order": "antiferromagnetic", "spin moment of Cr": 2.22}, "volume_above_measured_percent": 0.1}, {"method": "PBE+D3", "program": "our DFT code", "values": {"magnetic order": "antiferromagnetic", "spin moment of Cr": 2.19}, "volume_above_measured_percent": -1.0, "vCPU_hours": 0.37, "longest_run": "Our DFT code, PBE+D3 relaxation (10 atoms, 98 k-points, spin-polarised, 7 steps): 38 s on 4 vCPUs (Intel Xeon)"}, {"method": "rev-vdW-DF2", "program": "VASP 6.6.1", "values": {"magnetic order": "antiferromagnetic", "spin moment of Cr": 2.19}, "volume_above_measured_percent": -1.1}, {"method": "revPBE+D3", "program": "our DFT code", "values": {"magnetic order": "antiferromagnetic", "spin moment of Cr": 2.22}, "volume_above_measured_percent": -0.5, "vCPU_hours": 0.47, "longest_run": "Our DFT code, revPBE+D3 single point with band energies (10 atoms, 432 k-points, bands at 55 k-points, spin-polarised): 67 s on 4 vCPUs (Intel Xeon)"}, {"method": "rVV10", "program": "VASP 6.6.1", "values": {"magnetic order": "antiferromagnetic", "spin moment of Cr": 2.21}, "volume_above_measured_percent": 2.3}, {"method": "vdW-DF-cx", "program": "VASP 6.6.1", "values": {"magnetic order": "antiferromagnetic", "spin moment of Cr": 2.17}, "volume_above_measured_percent": -2.3}, {"method": "vdW-DF2", "program": "VASP 6.6.1", "values": {"magnetic order": "antiferromagnetic", "spin moment of Cr": 2.3}, "volume_above_measured_percent": 6.8}, {"method": "vdW-DF3-opt2", "program": "VASP 6.6.1", "values": {"magnetic order": "antiferromagnetic", "spin moment of Cr": 2.17}, "volume_above_measured_percent": -1.6}], "meta-GGAs": [{"method": "LAK", "program": "VASP 6.6.1", "values": {"magnetic order": "antiferromagnetic", "spin moment of Cr": 2.41}, "volume_above_measured_percent": 3.2}, {"method": "MS2", "program": "VASP 6.6.1", "values": {"magnetic order": "antiferromagnetic", "spin moment of Cr": 2.31}, "volume_above_measured_percent": -0.1}, {"method": "r²SCAN", "program": "our DFT code", "values": {"magnetic order": "antiferromagnetic", "spin moment of Cr": 2.35}, "volume_above_measured_percent": -0.2, "vCPU_hours": 0.63, "longest_run": "Our DFT code, r²SCAN single point with band energies (10 atoms, 432 k-points, bands at 12 k-points, spin-polarised): 81 s on 4 vCPUs (Intel Xeon)"}, {"method": "r²SCAN", "program": "VASP 6.6.1", "values": {"magnetic order": "antiferromagnetic", "spin moment of Cr": 2.35}, "volume_above_measured_percent": 0.0}, {"method": "r²SCAN", "program": "ABINIT 10.8.3", "values": {"magnetic order": "antiferromagnetic", "spin moment of Cr": 2.35}, "volume_above_measured_percent": 0.0}, {"method": "r²SCAN+D3", "program": "our DFT code", "values": {"magnetic order": "antiferromagnetic", "spin moment of Cr": 2.34}, "volume_above_measured_percent": -0.9, "vCPU_hours": 0.85, "longest_run": "Our DFT code, r²SCAN+D3 single point with band energies (10 atoms, 432 k-points, bands at 12 k-points, spin-polarised): 89 s on 4 vCPUs (Intel Xeon)"}, {"method": "r²SCAN+D4", "program": "our DFT code", "values": {"magnetic order": "antiferromagnetic", "spin moment of Cr": 2.34}, "volume_above_measured_percent": -1.0, "vCPU_hours": 0.49, "longest_run": "Our DFT code, r²SCAN+D4 relaxation (10 atoms, 98 k-points, spin-polarised, 6 steps): 40 s on 4 vCPUs (Intel Xeon)"}, {"method": "r²SCAN+rVV10", "program": "our DFT code", "values": {"magnetic order": "antiferromagnetic", "spin moment of Cr": 2.34}, "volume_above_measured_percent": -0.9, "vCPU_hours": 0.9, "longest_run": "Our DFT code, r²SCAN+rVV10 relaxation (10 atoms, 98 k-points, spin-polarised, 6 steps): 53 s on 4 vCPUs (Intel Xeon)"}, {"method": "SCAN", "program": "VASP 6.6.1", "values": {"magnetic order": "antiferromagnetic", "spin moment of Cr": 2.33}, "volume_above_measured_percent": -0.4}], "functionals with a Hubbard U": [{"method": "PBE+U", "program": "our DFT code", "values": {"magnetic order": "antiferromagnetic", "spin moment of Cr": 2.43}, "volume_above_measured_percent": 3.9, "vCPU_hours": 0.32, "longest_run": "Our DFT code, PBE+U relaxation (10 atoms, 108 k-points, spin-polarised, 5 steps): 38 s on 4 vCPUs (Intel Xeon)"}, {"method": "r²SCAN+U", "program": "our DFT code", "values": {"magnetic order": "antiferromagnetic", "spin moment of Cr": 2.4}, "volume_above_measured_percent": 0.7, "vCPU_hours": 0.73, "longest_run": "Our DFT code, r²SCAN+U single point (10 atoms, 432 k-points, spin-polarised): 3.4 min on 4 vCPUs (Intel Xeon)"}, {"method": "PBEsol with its own U and V", "program": "our DFT code", "structure_from": "r²SCAN+U", "calculation": "linear response for U and V", "magnetic_order_of_its_ground_state": "antiferromagnetic", "values": {"spin moment of Cr": 2.46}, "vCPU_hours": 0.43, "longest_run": "Our DFT code, PBEsol+U+V self-consistent Hubbard parameters by DFPT with ground states and bands (10 atoms, 3×3×3 k-mesh, 9-point q-mesh, spin-polarised): 97 s on 16 vCPUs (Intel Xeon)"}, {"method": "r²SCAN with its own U and V", "program": "our DFT code", "structure_from": "r²SCAN+U", "calculation": "linear response for U and V in r²SCAN", "magnetic_order_of_its_ground_state": "antiferromagnetic", "values": {"spin moment of Cr": 2.48}, "vCPU_hours": 14, "longest_run": "Our DFT code, r²SCAN+U+V self-consistent Hubbard parameters by finite-difference linear response in the cell and a supercell, with ground states and bands (80 atoms, 2×2×2 k-mesh, spin-polarised): 27 min on 32 vCPUs (Intel Xeon)"}], "hybrid functionals": [{"method": "B3LYP", "program": "our DFT code", "values": {"magnetic order": "antiferromagnetic", "spin moment of Cr": 2.42}, "volume_above_measured_percent": 2.3, "vCPU_hours": 2.5, "longest_run": "Our DFT code, B3LYP single point with band energies (10 atoms, 108 k-points, bands at 4 k-points, spin-polarised): 2.4 min on 16 vCPUs (Intel Xeon)"}, {"method": "HSE06", "program": "our DFT code", "values": {"magnetic order": "antiferromagnetic", "spin moment of Cr": 2.42}, "volume_above_measured_percent": -0.3, "vCPU_hours": 3.2, "longest_run": "Our DFT code, HSE06 single point with band energies (10 atoms, 108 k-points, bands at 4 k-points, spin-polarised): 4.4 min on 16 vCPUs (Intel Xeon)"}, {"method": "HSE06+D3", "program": "our DFT code", "values": {"magnetic order": "antiferromagnetic", "spin moment of Cr": 2.4}, "volume_above_measured_percent": -2.0, "vCPU_hours": 4.1, "longest_run": "Our DFT code, HSE06 single point with band energies (10 atoms, 108 k-points, bands at 4 k-points, spin-polarised): 5.1 min on 16 vCPUs (Intel Xeon)"}, {"method": "HSEsol", "program": "our DFT code", "values": {"magnetic order": "antiferromagnetic", "spin moment of Cr": 2.39}, "volume_above_measured_percent": -2.8, "vCPU_hours": 4.8, "longest_run": "Our DFT code, HSEsol relaxation (10 atoms, 4×4×4 k-mesh, spin-polarised, 6 steps): 9.4 min on 16 vCPUs (Intel Xeon)"}, {"method": "PBE0", "program": "our DFT code", "values": {"magnetic order": "antiferromagnetic", "spin moment of Cr": 2.42}, "volume_above_measured_percent": -0.3, "vCPU_hours": 2.3, "longest_run": "Our DFT code, PBE0 single point with band energies (10 atoms, 108 k-points, bands at 4 k-points, spin-polarised): 2.3 min on 16 vCPUs (Intel Xeon)"}, {"method": "r²SCAN0", "program": "our DFT code", "values": {"magnetic order": "antiferromagnetic", "spin moment of Cr": 2.44}, "volume_above_measured_percent": -1.0, "vCPU_hours": 2.7, "longest_run": "Our DFT code, r²SCAN0 single point with band energies (10 atoms, 108 k-points, bands at 4 k-points, spin-polarised): 2.4 min on 16 vCPUs (Intel Xeon)"}, {"method": "r²SCANh", "program": "our DFT code", "values": {"magnetic order": "antiferromagnetic", "spin moment of Cr": 2.4}, "volume_above_measured_percent": -0.4, "vCPU_hours": 2.6, "longest_run": "Our DFT code, r²SCANh relaxation (10 atoms, 4×4×4 k-mesh, spin-polarised, 4 steps): 2.3 min on 16 vCPUs (Intel Xeon)"}]}, "without_a_value": [{"methods": ["revTPSS in VASP"], "why": "It gave no result. The electrons did not reach self-consistency."}, {"methods": ["r²SCAN-L in VASP"], "why": "Our set-up doesn't run it."}, {"methods": ["OFR2 in VASP"], "why": "Our set-up doesn't run it."}]}